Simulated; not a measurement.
{"formula": "CaBi2", "space_group": "Cmcm", "property": "cell", "units": {"volume": "Å³ per atom", "a": "Å", "b": "Å", "c": "Å"}, "notes": ["The measured volume is a single paper's, mostly at room temperature, and other papers' can differ from it by 1 or 2%.", "A calculated cell leaves out zero-point and thermal expansion, unless its method names them.", "The starting structure is a measured one from the Crystallography Open Database, with 6 atoms in the primitive cell.", "A method without structure_from relaxed the crystal itself. Its time sums all of its runs on this crystal, with any search of magnetic orders. A method with structure_from starts from that ground state, whose runs its time leaves out, and so does one with relaxed_again_from, which then relaxes the crystal by its own method. Runs on elements and free atoms, which many crystals share, are mostly left out too. Machines differ, so like runs' times can differ severalfold. K-points are counted before symmetry."], "measured": [{"quantity": "volume", "value": 30.82, "conditions": "at an unlisted temperature", "source": "Winiarski et al., Physical Chemistry Chemical Physics, 2016; COD 7226121"}, {"quantity": "a", "value": 4.697, "conditions": "at an unlisted temperature", "source": "Winiarski et al., Physical Chemistry Chemical Physics, 2016; COD 7226121"}, {"quantity": "b", "value": 17.069, "conditions": "at an unlisted temperature", "source": "Winiarski et al., Physical Chemistry Chemical Physics, 2016; COD 7226121"}, {"quantity": "c", "value": 4.613, "conditions": "at an unlisted temperature", "source": "Winiarski et al., Physical Chemistry Chemical Physics, 2016; COD 7226121"}], "calculated": {"the local density approximation": [{"method": "LDA", "program": "our DFT code", "values": {"volume": 28.78, "a": 4.649, "b": 16.638, "c": 4.465}, "minus_measured": {"volume": -2.04, "a": -0.048, "b": -0.431, "c": -0.148}, "volume_above_measured_percent": -6.6, "vCPU_hours": 0.11, "longest_run": "Our DFT code, LDA single point (6 atoms, 512 k-points): 19 s on 4 vCPUs (AMD EPYC)"}], "GGAs": [{"method": "AM05", "program": "VASP 6.6.1", "values": {"volume": 29.98, "a": 4.728, "b": 16.855, "c": 4.514}, "minus_measured": {"volume": -0.84, "a": 0.031, "b": -0.214, "c": -0.099}, "volume_above_measured_percent": -2.7}, {"method": "BLYP", "program": "our DFT code", "values": {"volume": 33.89, "a": 4.848, "b": 17.993, "c": 4.662}, "minus_measured": {"volume": 3.07, "a": 0.151, "b": 0.924, "c": 0.049}, "volume_above_measured_percent": 10.0, "vCPU_hours": 0.11, "longest_run": "Our DFT code, BLYP relaxation (6 atoms, 224 k-points, 7 steps): 23 s on 4 vCPUs (Intel Xeon)"}, {"method": "PBE", "program": "our DFT code", "values": {"volume": 31.5, "a": 4.811, "b": 17.138, "c": 4.585}, "minus_measured": {"volume": 0.68, "a": 0.114, "b": 0.069, "c": -0.028}, "volume_above_measured_percent": 2.2, "vCPU_hours": 0.11, "longest_run": "Our DFT code, PBE single point (6 atoms, 480 k-points): 20 s on 4 vCPUs (AMD EPYC)"}, {"method": "PBEsol", "program": "our DFT code", "values": {"volume": 29.83, "a": 4.719, "b": 16.823, "c": 4.508}, "minus_measured": {"volume": -0.99, "a": 0.022, "b": -0.246, "c": -0.105}, "volume_above_measured_percent": -3.2, "vCPU_hours": 0.15, "longest_run": "Our DFT code, PBEsol single point (6 atoms, 512 k-points): 18 s on 4 vCPUs (AMD EPYC)"}, {"method": "revPBE", "program": "our DFT code", "values": {"volume": 32.39, "a": 4.838, "b": 17.363, "c": 4.627}, "minus_measured": {"volume": 1.57, "a": 0.141, "b": 0.294, "c": 0.014}, "volume_above_measured_percent": 5.1, "vCPU_hours": 0.16, "longest_run": "Our DFT code, revPBE relaxation (6 atoms, 448 k-points, 5 steps): 22 s on 16 vCPUs (Intel Xeon)"}, {"method": "RPBE", "program": "our DFT code", "values": {"volume": 32.72, "a": 4.854, "b": 17.434, "c": 4.64}, "minus_measured": {"volume": 1.9, "a": 0.157, "b": 0.365, "c": 0.027}, "volume_above_measured_percent": 6.2, "vCPU_hours": 0.11, "longest_run": "Our DFT code, RPBE single point (6 atoms, 448 k-points): 21 s on 4 vCPUs (AMD EPYC)"}], "GGAs with dispersion forces": [{"method": "BEEF-vdW", "program": "VASP 6.6.1", "values": {"volume": 32.64, "a": 4.845, "b": 17.473, "c": 4.627}, "minus_measured": {"volume": 1.82, "a": 0.148, "b": 0.404, "c": 0.014}, "volume_above_measured_percent": 5.9}, {"method": "optB86b-vdW", "program": "VASP 6.6.1", "values": {"volume": 30.42, "a": 4.735, "b": 17, "c": 4.536}, "minus_measured": {"volume": -0.4, "a": 0.038, "b": -0.069, "c": -0.077}, "volume_above_measured_percent": -1.3}, {"method": "optB88-vdW", "program": "VASP 6.6.1", "values": {"volume": 31.06, "a": 4.754, "b": 17.21, "c": 4.556}, "minus_measured": {"volume": 0.24, "a": 0.057, "b": 0.141, "c": -0.057}, "volume_above_measured_percent": 0.8}, {"method": "PBE+D3", "program": "our DFT code", "values": {"volume": 29.76, "a": 4.703, "b": 16.764, "c": 4.529}, "minus_measured": {"volume": -1.06, "a": 0.006, "b": -0.305, "c": -0.084}, "volume_above_measured_percent": -3.4, "vCPU_hours": 0.12, "longest_run": "Our DFT code, PBE+D3 relaxation (6 atoms, 224 k-points, 6 steps): 18 s on 4 vCPUs (Intel Xeon)"}, {"method": "rev-vdW-DF2", "program": "VASP 6.6.1", "values": {"volume": 30.64, "a": 4.743, "b": 17.06, "c": 4.544}, "minus_measured": {"volume": -0.18, "a": 0.046, "b": -0.009, "c": -0.069}, "volume_above_measured_percent": -0.6}, {"method": "revPBE+D3", "program": "our DFT code", "values": {"volume": 29.18, "a": 4.674, "b": 16.604, "c": 4.512}, "minus_measured": {"volume": -1.64, "a": -0.023, "b": -0.465, "c": -0.101}, "volume_above_measured_percent": -5.3, "vCPU_hours": 0.15, "longest_run": "Our DFT code, revPBE+D3 single point (6 atoms, 512 k-points): 20 s on 4 vCPUs (AMD EPYC)"}, {"method": "rVV10", "program": "VASP 6.6.1", "values": {"volume": 31.94, "a": 4.791, "b": 17.364, "c": 4.608}, "minus_measured": {"volume": 1.12, "a": 0.094, "b": 0.295, "c": -0.005}, "volume_above_measured_percent": 3.6}, {"method": "vdW-DF-cx", "program": "VASP 6.6.1", "values": {"volume": 29.98, "a": 4.722, "b": 16.9, "c": 4.508}, "minus_measured": {"volume": -0.84, "a": 0.025, "b": -0.169, "c": -0.105}, "volume_above_measured_percent": -2.7}, {"method": "vdW-DF2", "program": "VASP 6.6.1", "values": {"volume": 34.64, "a": 4.851, "b": 18.024, "c": 4.754}, "minus_measured": {"volume": 3.82, "a": 0.154, "b": 0.955, "c": 0.141}, "volume_above_measured_percent": 12.4}, {"method": "vdW-DF3-opt2", "program": "VASP 6.6.1", "values": {"volume": 30.45, "a": 4.732, "b": 17.013, "c": 4.538}, "minus_measured": {"volume": -0.37, "a": 0.035, "b": -0.056, "c": -0.075}, "volume_above_measured_percent": -1.2}], "meta-GGAs": [{"method": "LAK", "program": "VASP 6.6.1", "values": {"volume": 33.26, "a": 4.838, "b": 17.708, "c": 4.658}, "minus_measured": {"volume": 2.44, "a": 0.141, "b": 0.639, "c": 0.045}, "volume_above_measured_percent": 7.9}, {"method": "MS2", "program": "VASP 6.6.1", "values": {"volume": 30.16, "a": 4.757, "b": 16.885, "c": 4.506}, "minus_measured": {"volume": -0.66, "a": 0.06, "b": -0.184, "c": -0.107}, "volume_above_measured_percent": -2.1}, {"method": "OFR2", "program": "VASP 6.6.1", "values": {"volume": 30.13, "a": 4.74, "b": 17.11, "c": 4.458}, "minus_measured": {"volume": -0.69, "a": 0.043, "b": 0.041, "c": -0.155}, "volume_above_measured_percent": -2.2}, {"method": "revTPSS", "program": "VASP 6.6.1", "values": {"volume": 30.35, "a": 4.758, "b": 16.928, "c": 4.521}, "minus_measured": {"volume": -0.47, "a": 0.061, "b": -0.141, "c": -0.092}, "volume_above_measured_percent": -1.5}, {"method": "r²SCAN", "program": "our DFT code", "values": {"volume": 31.18, "a": 4.761, "b": 17.327, "c": 4.536}, "minus_measured": {"volume": 0.36, "a": 0.064, "b": 0.258, "c": -0.077}, "volume_above_measured_percent": 1.2, "vCPU_hours": 0.22, "longest_run": "Our DFT code, r²SCAN relaxation (6 atoms, 448 k-points, 4 steps): 22 s on 16 vCPUs (Intel Xeon)"}, {"method": "r²SCAN", "program": "VASP 6.6.1", "values": {"volume": 31.26, "a": 4.784, "b": 17.467, "c": 4.49}, "minus_measured": {"volume": 0.44, "a": 0.087, "b": 0.398, "c": -0.123}, "volume_above_measured_percent": 1.4}, {"method": "r²SCAN+D3", "program": "our DFT code", "values": {"volume": 30.36, "a": 4.723, "b": 17.155, "c": 4.496}, "minus_measured": {"volume": -0.46, "a": 0.026, "b": 0.086, "c": -0.117}, "volume_above_measured_percent": -1.5, "vCPU_hours": 0.16, "longest_run": "Our DFT code, r²SCAN+D3 relaxation (6 atoms, 224 k-points, 6 steps): 21 s on 4 vCPUs (AMD EPYC)"}, {"method": "r²SCAN+D4", "program": "our DFT code", "values": {"volume": 30.9, "a": 4.745, "b": 17.341, "c": 4.506}, "minus_measured": {"volume": 0.08, "a": 0.048, "b": 0.272, "c": -0.107}, "volume_above_measured_percent": 0.2, "vCPU_hours": 0.15, "longest_run": "Our DFT code, r²SCAN+D4 relaxation (6 atoms, 224 k-points, 6 steps): 23 s on 4 vCPUs (AMD EPYC)"}, {"method": "r²SCAN+rVV10", "program": "our DFT code", "values": {"volume": 30.55, "a": 4.734, "b": 17.195, "c": 4.503}, "minus_measured": {"volume": -0.27, "a": 0.037, "b": 0.126, "c": -0.11}, "volume_above_measured_percent": -0.9, "vCPU_hours": 0.25, "longest_run": "Our DFT code, r²SCAN+rVV10 relaxation (6 atoms, 512 k-points, 5 steps): 17 s on 16 vCPUs (AMD EPYC)"}, {"method": "SCAN", "program": "VASP 6.6.1", "values": {"volume": 30.41, "a": 4.727, "b": 17.027, "c": 4.535}, "minus_measured": {"volume": -0.41, "a": 0.03, "b": -0.042, "c": -0.078}, "volume_above_measured_percent": -1.3}], "hybrid functionals": [{"method": "B3LYP", "program": "our DFT code", "values": {"volume": 33.11, "a": 4.846, "b": 18.136, "c": 4.521}, "minus_measured": {"volume": 2.29, "a": 0.149, "b": 1.067, "c": -0.092}, "volume_above_measured_percent": 7.4, "vCPU_hours": 2.5, "longest_run": "Our DFT code, B3LYP relaxation (6 atoms, 100 k-points, 12 steps): 8.7 min on 16 vCPUs (AMD EPYC)"}, {"method": "HSE06", "program": "our DFT code", "values": {"volume": 30.92, "a": 4.783, "b": 17.137, "c": 4.527}, "minus_measured": {"volume": 0.1, "a": 0.086, "b": 0.068, "c": -0.086}, "volume_above_measured_percent": 0.3, "vCPU_hours": 0.92, "longest_run": "Our DFT code, HSE06 relaxation (6 atoms, 100 k-points, 5 steps): 2.6 min on 16 vCPUs (AMD EPYC)"}, {"method": "HSE06+D3", "program": "our DFT code", "values": {"volume": 28.49, "a": 4.665, "b": 16.462, "c": 4.452}, "minus_measured": {"volume": -2.33, "a": -0.032, "b": -0.607, "c": -0.161}, "volume_above_measured_percent": -7.6, "vCPU_hours": 1.2, "longest_run": "Our DFT code, HSE06+D3 relaxation (6 atoms, 100 k-points, 6 steps): 3.9 min on 16 vCPUs (AMD EPYC)"}, {"method": "HSEsol", "program": "our DFT code", "values": {"volume": 29.89, "a": 4.734, "b": 16.895, "c": 4.485}, "minus_measured": {"volume": -0.93, "a": 0.037, "b": -0.174, "c": -0.128}, "volume_above_measured_percent": -3.0, "vCPU_hours": 1.1, "longest_run": "Our DFT code, HSEsol relaxation (6 atoms, 100 k-points, 5 steps): 3.6 min on 16 vCPUs (AMD EPYC)"}, {"method": "PBE0", "program": "our DFT code", "values": {"volume": 30.96, "a": 4.768, "b": 17.18, "c": 4.536}, "minus_measured": {"volume": 0.14, "a": 0.071, "b": 0.111, "c": -0.077}, "volume_above_measured_percent": 0.5, "vCPU_hours": 0.79, "longest_run": "Our DFT code, PBE0 relaxation (6 atoms, 100 k-points, 3 steps): 2.3 min on 16 vCPUs (AMD EPYC)"}, {"method": "r²SCAN0", "program": "our DFT code", "values": {"volume": 30.91, "a": 4.751, "b": 17.323, "c": 4.507}, "minus_measured": {"volume": 0.09, "a": 0.054, "b": 0.254, "c": -0.106}, "volume_above_measured_percent": 0.3, "vCPU_hours": 1.6, "longest_run": "Our DFT code, r²SCAN0 relaxation (6 atoms, 100 k-points, 5 steps): 5.2 min on 16 vCPUs (AMD EPYC)"}, {"method": "r²SCANh", "program": "our DFT code", "values": {"volume": 31.06, "a": 4.754, "b": 17.291, "c": 4.535}, "minus_measured": {"volume": 0.24, "a": 0.057, "b": 0.222, "c": -0.078}, "volume_above_measured_percent": 0.8, "vCPU_hours": 0.77, "longest_run": "Our DFT code, r²SCANh relaxation (6 atoms, 100 k-points, 4 steps): 2.2 min on 16 vCPUs (AMD EPYC)"}]}}